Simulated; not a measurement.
{"formula": "Al2O3", "space_group": "R-3c", "property": "thermal conductivity of the lattice", "units": {"thermal conductivity of the lattice along c": "W/(m K)", "thermal conductivity of the lattice in the basal plane": "W/(m K)", "thermal conductivity of the lattice": "W/(m K)"}, "notes": ["Defects scatter too, so a real sample's value tends to lie below a perfect crystal's.", "The starting structure is a measured one from the Crystallography Open Database, with 10 atoms in the primitive cell.", "A method without structure_from relaxed the crystal itself. Its time sums all of its runs on this crystal, with any search of magnetic orders. A method with structure_from starts from that ground state, whose runs its time leaves out, and so does one with relaxed_again_from, which then relaxes the crystal by its own method. Runs on elements and free atoms, which many crystals share, are mostly left out too. Machines differ, so like runs' times can differ severalfold. K-points are counted before symmetry."], "measured": [{"quantity": "thermal conductivity of the lattice along c", "value": 35.7, "conditions": "along c, at room temperature, by frequency-domain thermoreflectance, on a single crystal", "source": "Tang and Dames, arXiv:2007.12984, 2020"}, {"quantity": "thermal conductivity of the lattice in the basal plane", "value": 36.3, "conditions": "in the basal plane, at room temperature, by beam-offset frequency-domain thermoreflectance, on a single crystal", "source": "Tang and Dames, arXiv:2007.12984, 2020"}], "calculated": {"other methods": [{"method": "Slack's formula on r²SCAN's elastic constants, at 300 K", "program": "dft", "structure_from": "r²SCAN", "calculation": "Christoffel's equation for sound", "qualified_as": {"thermal conductivity of the lattice": "a mean over directions"}, "notes": ["This is Slack's formula, with a Grüneisen parameter that is only guessed from Poisson's ratio. No scattering of phonons was calculated, and it is often over twofold off."], "values": {"thermal conductivity of the lattice": 52.6}, "vCPU_hours": 0.42, "longest_run": "r²SCAN relaxation in a fixed cell for the elastic constants (10 atoms, 6×6×6 k-mesh, 5 steps): 56 s on 16 vCPUs (Intel Xeon)"}]}}